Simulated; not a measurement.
{"formula": "Y3Ga5O12", "space_group": "Ia-3d", "property": "thermal conductivity of the lattice", "units": {"thermal conductivity of the lattice": "W/(m K)"}, "notes": ["Defects scatter too, so a real sample's value tends to lie below a perfect crystal's.", "The starting structure is a measured one from the Crystallography Open Database, with 80 atoms in the primitive cell.", "A method without structure_from relaxed the crystal itself. Its time sums all of its runs on this crystal, with any search of magnetic orders. A method with structure_from starts from that ground state, whose runs its time leaves out, and so does one with relaxed_again_from, which then relaxes the crystal by its own method. Runs on elements and free atoms, which many crystals share, are mostly left out too. Machines differ, so like runs' times can differ severalfold. K-points are counted before symmetry."], "measured": [{"quantity": "thermal conductivity of the lattice", "value": 9, "source": "quoted by Santonocito et al., Scientific Reports, 2024"}], "calculated": {"other methods": [{"method": "Slack's formula on r²SCAN's elastic constants, at 300 K", "program": "dft", "structure_from": "r²SCAN", "calculation": "Christoffel's equation for sound", "notes": ["This is Slack's formula, with a Grüneisen parameter that is only guessed from Poisson's ratio. No scattering of phonons was calculated, and it is often over twofold off."], "values": {"thermal conductivity of the lattice": 3.6}, "minus_measured": {"thermal conductivity of the lattice": -5.4}, "vCPU_hours": 1.1, "longest_run": "r²SCAN relaxation in a fixed cell for the elastic constants (80 atoms, 3×3×3 k-mesh, 6 steps): 2.1 min on 16 vCPUs (AMD EPYC)"}]}}